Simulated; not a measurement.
{"formula": "BaTiSi3O9", "space_group": "P-6c2", "property": "cell", "units": {"volume": "Å³ per atom", "a": "Å", "c": "Å"}, "notes": ["The measured volume is a single paper's, mostly at room temperature, and other papers' can differ from it by 1 or 2%.", "A calculated cell leaves out zero-point and thermal expansion, unless its method names them.", "The starting structure is a measured one from the Crystallography Open Database, with 28 atoms in the primitive cell.", "A method without structure_from relaxed the crystal itself. Its time sums all of its runs on this crystal, with any search of magnetic orders. A method with structure_from starts from that ground state, whose runs its time leaves out, and so does one with relaxed_again_from, which then relaxes the crystal by its own method. Runs on elements and free atoms, which many crystals share, are mostly left out too. Machines differ, so like runs' times can differ severalfold. K-points are counted before symmetry."], "measured": [{"quantity": "volume", "value": 13.31, "conditions": "at an unlisted temperature", "source": "Fischer, Zeitschrift für Kristallographie 129, 222, 1969; COD 9008168"}, {"quantity": "a", "value": 6.641, "conditions": "at an unlisted temperature", "source": "Fischer, Zeitschrift für Kristallographie 129, 222, 1969; COD 9008168"}, {"quantity": "c", "value": 9.759, "conditions": "at an unlisted temperature", "source": "Fischer, Zeitschrift für Kristallographie 129, 222, 1969; COD 9008168"}], "calculated": {"the local density approximation": [{"method": "LDA", "program": "our DFT code", "values": {"volume": 12.96, "a": 6.557, "c": 9.746}, "minus_measured": {"volume": -0.35, "a": -0.084, "c": -0.013}, "volume_above_measured_percent": -2.7, "vCPU_hours": 0.12, "longest_run": "Our DFT code, LDA single point (28 atoms, 144 k-points): 17 s on 4 vCPUs (AMD EPYC)"}], "GGAs": [{"method": "AM05", "program": "VASP 6.6.1", "values": {"volume": 13.47, "a": 6.654, "c": 9.835}, "minus_measured": {"volume": 0.16, "a": 0.013, "c": 0.076}, "volume_above_measured_percent": 1.2}, {"method": "BLYP", "program": "our DFT code", "values": {"volume": 14.08, "a": 6.768, "c": 9.938}, "minus_measured": {"volume": 0.77, "a": 0.127, "c": 0.179}, "volume_above_measured_percent": 5.8, "vCPU_hours": 0.12, "longest_run": "Our DFT code, BLYP single point (28 atoms, 144 k-points): 20 s on 4 vCPUs (AMD EPYC)"}, {"method": "PBE", "program": "our DFT code", "values": {"volume": 13.76, "a": 6.71, "c": 9.883}, "minus_measured": {"volume": 0.45, "a": 0.069, "c": 0.124}, "volume_above_measured_percent": 3.4, "vCPU_hours": 0.11, "longest_run": "Our DFT code, PBE single point (28 atoms, 144 k-points): 19 s on 4 vCPUs (AMD EPYC)"}, {"method": "PBEsol", "program": "our DFT code", "values": {"volume": 13.35, "a": 6.629, "c": 9.819}, "minus_measured": {"volume": 0.04, "a": -0.012, "c": 0.06}, "volume_above_measured_percent": 0.2, "vCPU_hours": 0.12, "longest_run": "Our DFT code, PBEsol single point (28 atoms, 144 k-points): 18 s on 4 vCPUs (AMD EPYC)"}, {"method": "revPBE", "program": "our DFT code", "values": {"volume": 14.06, "a": 6.765, "c": 9.936}, "minus_measured": {"volume": 0.75, "a": 0.124, "c": 0.177}, "volume_above_measured_percent": 5.6, "vCPU_hours": 0.12, "longest_run": "Our DFT code, revPBE single point (28 atoms, 144 k-points): 20 s on 4 vCPUs (AMD EPYC)"}, {"method": "RPBE", "program": "our DFT code", "values": {"volume": 14.16, "a": 6.783, "c": 9.952}, "minus_measured": {"volume": 0.85, "a": 0.142, "c": 0.193}, "volume_above_measured_percent": 6.4, "vCPU_hours": 0.12, "longest_run": "Our DFT code, RPBE single point (28 atoms, 144 k-points): 21 s on 4 vCPUs (AMD EPYC)"}, {"method": "PBEsol, at 300 K with vibrations, on the crystal relaxed again in that", "program": "Our DFT code; the learned potential PET-OMAD; the learned potential PET-MAD; the learned potential PET-OMat", "relaxed_again_from": "r²SCAN", "calculation": "quasi-harmonic phonons", "notes": ["Learned potentials only chose its wavevectors and screened its stability."], "values": {"volume": 13.46}, "details": {"volume": "and 13.35 without them"}, "minus_measured": {"volume": 0.15}, "vCPU_hours": 14, "longest_run": "Our DFT code, PBEsol single point (112 atoms, 12 k-points): 1.8 min on 16 vCPUs (Intel Xeon)"}], "GGAs with dispersion forces": [{"method": "BEEF-vdW", "program": "VASP 6.6.1", "values": {"volume": 13.84, "a": 6.731, "c": 9.876}, "minus_measured": {"volume": 0.53, "a": 0.09, "c": 0.117}, "volume_above_measured_percent": 4.0}, {"method": "optB86b-vdW", "program": "VASP 6.6.1", "values": {"volume": 13.5, "a": 6.66, "c": 9.836}, "minus_measured": {"volume": 0.19, "a": 0.019, "c": 0.077}, "volume_above_measured_percent": 1.4}, {"method": "optB88-vdW", "program": "VASP 6.6.1", "values": {"volume": 13.57, "a": 6.675, "c": 9.847}, "minus_measured": {"volume": 0.26, "a": 0.034, "c": 0.088}, "volume_above_measured_percent": 1.9}, {"method": "PBE+D3", "program": "our DFT code", "values": {"volume": 13.51, "a": 6.663, "c": 9.837}, "minus_measured": {"volume": 0.2, "a": 0.022, "c": 0.078}, "volume_above_measured_percent": 1.5, "vCPU_hours": 0.15, "longest_run": "Our DFT code, PBE+D3 single point (28 atoms, 144 k-points): 20 s on 4 vCPUs (AMD EPYC)"}, {"method": "rev-vdW-DF2", "program": "VASP 6.6.1", "values": {"volume": 13.52, "a": 6.665, "c": 9.842}, "minus_measured": {"volume": 0.21, "a": 0.024, "c": 0.083}, "volume_above_measured_percent": 1.6}, {"method": "revPBE+D3", "program": "our DFT code", "values": {"volume": 13.55, "a": 6.671, "c": 9.847}, "minus_measured": {"volume": 0.24, "a": 0.03, "c": 0.088}, "volume_above_measured_percent": 1.8, "vCPU_hours": 0.11, "longest_run": "Our DFT code, revPBE+D3 single point (28 atoms, 144 k-points): 20 s on 4 vCPUs (AMD EPYC)"}, {"method": "rVV10", "program": "VASP 6.6.1", "values": {"volume": 13.72, "a": 6.701, "c": 9.88}, "minus_measured": {"volume": 0.41, "a": 0.06, "c": 0.121}, "volume_above_measured_percent": 3.1}, {"method": "vdW-DF-cx", "program": "VASP 6.6.1", "values": {"volume": 13.43, "a": 6.647, "c": 9.828}, "minus_measured": {"volume": 0.12, "a": 0.006, "c": 0.069}, "volume_above_measured_percent": 0.9}, {"method": "vdW-DF2", "program": "VASP 6.6.1", "values": {"volume": 14.14, "a": 6.778, "c": 9.949}, "minus_measured": {"volume": 0.83, "a": 0.137, "c": 0.19}, "volume_above_measured_percent": 6.2}, {"method": "vdW-DF3-opt2", "program": "VASP 6.6.1", "values": {"volume": 13.46, "a": 6.654, "c": 9.833}, "minus_measured": {"volume": 0.15, "a": 0.013, "c": 0.074}, "volume_above_measured_percent": 1.1}], "meta-GGAs": [{"method": "LAK", "program": "VASP 6.6.1", "values": {"volume": 13.52, "a": 6.678, "c": 9.805}, "minus_measured": {"volume": 0.21, "a": 0.037, "c": 0.046}, "volume_above_measured_percent": 1.6}, {"method": "MS2", "program": "VASP 6.6.1", "values": {"volume": 13.38, "a": 6.647, "c": 9.795}, "minus_measured": {"volume": 0.07, "a": 0.006, "c": 0.036}, "volume_above_measured_percent": 0.5}, {"method": "revTPSS", "program": "VASP 6.6.1", "values": {"volume": 13.57, "a": 6.673, "c": 9.856}, "minus_measured": {"volume": 0.26, "a": 0.032, "c": 0.097}, "volume_above_measured_percent": 2.0}, {"method": "r²SCAN", "program": "our DFT code", "values": {"volume": 13.41, "a": 6.653, "c": 9.797}, "minus_measured": {"volume": 0.1, "a": 0.012, "c": 0.038}, "volume_above_measured_percent": 0.8, "vCPU_hours": 0.26, "longest_run": "Our DFT code, r²SCAN single point (28 atoms, 144 k-points): 35 s on 4 vCPUs (AMD EPYC)"}, {"method": "r²SCAN", "program": "VASP 6.6.1", "values": {"volume": 13.41, "a": 6.653, "c": 9.795}, "minus_measured": {"volume": 0.1, "a": 0.012, "c": 0.036}, "volume_above_measured_percent": 0.7}, {"method": "r²SCAN+D3", "program": "our DFT code", "values": {"volume": 13.3, "a": 6.632, "c": 9.775}, "minus_measured": {"volume": -0.01, "a": -0.009, "c": 0.016}, "volume_above_measured_percent": -0.1, "vCPU_hours": 0.19, "longest_run": "Our DFT code, r²SCAN+D3 single point (28 atoms, 48 k-points, spin-polarised): 23 s on 4 vCPUs (AMD EPYC)"}, {"method": "r²SCAN+D4", "program": "our DFT code", "values": {"volume": 13.32, "a": 6.636, "c": 9.779}, "minus_measured": {"volume": 0.01, "a": -0.005, "c": 0.02}, "volume_above_measured_percent": 0.1, "vCPU_hours": 0.2, "longest_run": "Our DFT code, r²SCAN+D4 single point (28 atoms, 144 k-points): 22 s on 4 vCPUs (AMD EPYC)"}, {"method": "r²SCAN+rVV10", "program": "our DFT code", "values": {"volume": 13.3, "a": 6.631, "c": 9.776}, "minus_measured": {"volume": -0.01, "a": -0.01, "c": 0.017}, "volume_above_measured_percent": -0.1, "vCPU_hours": 0.24, "longest_run": "Our DFT code, r²SCAN+rVV10 single point with band energies (28 atoms, 48 k-points, bands at 48 k-points): 13 s on 16 vCPUs (AMD EPYC)"}, {"method": "SCAN", "program": "VASP 6.6.1", "values": {"volume": 13.32, "a": 6.635, "c": 9.778}, "minus_measured": {"volume": 0.01, "a": -0.006, "c": 0.019}, "volume_above_measured_percent": 0.0}, {"method": "r²SCAN, at 300 K with vibrations", "program": "Our DFT code; the learned potential PET-OMAD; the learned potential PET-MAD; the learned potential PET-OMat", "structure_from": "r²SCAN", "calculation": "quasi-harmonic phonons", "notes": ["Learned potentials only chose its wavevectors and screened its stability."], "values": {"volume": 13.52}, "details": {"volume": "and 13.41 without them"}, "minus_measured": {"volume": 0.21}, "vCPU_hours": 11, "H100_GPU_hours": 0.0063, "longest_run": "Our DFT code, r²SCAN single point (112 atoms, 16 k-points): 6.4 min on 4 vCPUs (Intel Xeon Platinum 8259CL)"}], "hybrid functionals": [{"method": "B3LYP", "program": "our DFT code", "values": {"volume": 13.67, "a": 6.702, "c": 9.836}, "minus_measured": {"volume": 0.36, "a": 0.061, "c": 0.077}, "volume_above_measured_percent": 2.7, "vCPU_hours": 0.68, "longest_run": "Our DFT code, B3LYP relaxation (28 atoms, 18 k-points, 6 steps): 72 s on 16 vCPUs (AMD EPYC)"}, {"method": "HSE06", "program": "our DFT code", "values": {"volume": 13.39, "a": 6.651, "c": 9.786}, "minus_measured": {"volume": 0.08, "a": 0.01, "c": 0.027}, "volume_above_measured_percent": 0.6, "vCPU_hours": 0.78, "longest_run": "Our DFT code, r²SCAN single point with band energies (28 atoms, 48 k-points, bands at 48 k-points): 1.9 min on 4 vCPUs (Intel Xeon)"}, {"method": "HSE06+D3", "program": "our DFT code", "values": {"volume": 13.11, "a": 6.6, "c": 9.732}, "minus_measured": {"volume": -0.2, "a": -0.041, "c": -0.027}, "volume_above_measured_percent": -1.5, "vCPU_hours": 1.1, "longest_run": "Our DFT code, HSE06+D3 relaxation (28 atoms, 18 k-points, 6 steps): 2.1 min on 16 vCPUs (Intel Xeon)"}, {"method": "HSEsol", "program": "our DFT code", "values": {"volume": 13.11, "a": 6.595, "c": 9.741}, "minus_measured": {"volume": -0.2, "a": -0.046, "c": -0.018}, "volume_above_measured_percent": -1.5, "vCPU_hours": 1.3, "longest_run": "Our DFT code, HSEsol relaxation (28 atoms, 18 k-points, 6 steps): 3.2 min on 16 vCPUs (AMD EPYC)"}, {"method": "PBE0", "program": "our DFT code", "values": {"volume": 13.38, "a": 6.649, "c": 9.784}, "minus_measured": {"volume": 0.07, "a": 0.008, "c": 0.025}, "volume_above_measured_percent": 0.5, "vCPU_hours": 0.64, "longest_run": "Our DFT code, PBE0 relaxation (28 atoms, 18 k-points, 5 steps): 49 s on 16 vCPUs (AMD EPYC)"}, {"method": "r²SCAN0", "program": "our DFT code", "values": {"volume": 13.2, "a": 6.62, "c": 9.736}, "minus_measured": {"volume": -0.11, "a": -0.021, "c": -0.023}, "volume_above_measured_percent": -0.9, "vCPU_hours": 0.73, "longest_run": "Our DFT code, r²SCAN0 relaxation (28 atoms, 18 k-points, 5 steps): 72 s on 16 vCPUs (AMD EPYC)"}, {"method": "r²SCANh", "program": "our DFT code", "values": {"volume": 13.32, "a": 6.638, "c": 9.77}, "minus_measured": {"volume": 0.01, "a": -0.003, "c": 0.011}, "volume_above_measured_percent": 0.0, "vCPU_hours": 0.54, "longest_run": "Our DFT code, r²SCANh relaxation (28 atoms, 18 k-points, 4 steps): 42 s on 16 vCPUs (AMD EPYC)"}]}, "without_a_value": [{"methods": ["OFR2 in VASP"], "why": "Our set-up doesn't run it."}, {"methods": ["AFQMC on the volume, on r²SCAN in our DFT code"], "why": "Our set-up doesn't run it: The RPA that corrects AFQMC could outlast the 20 hours that a run is given here. That limit goes by the cell's volume and electrons, the number of its symmetry operations, and an estimate of its k-mesh, which changes in steps, so that a slightly larger cell can be within it. It is reached sooner with the d shell of Ti."}]}